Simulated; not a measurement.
{"formula": "CsI", "space_group": "Pm-3m", "property": "heat capacity and entropy", "units": {"heat capacity": "J/(K·mol of atoms)", "standard entropy": "J/(K·mol of atoms)"}, "notes": ["A measured heat capacity is at constant pressure, and so tends to lie above one at constant volume. It also includes any share of the spins and of the conduction electrons.", "A measured entropy includes any share of the spins and of the conduction electrons, and what expansion adds, which a value at a fixed volume leaves out.", "The starting structure is a measured one from the Crystallography Open Database, with 2 atoms in the primitive cell.", "A method without structure_from relaxed the crystal itself. Its time sums all of its runs on this crystal, with any search of magnetic orders. A method with structure_from starts from that ground state, whose runs its time leaves out, and so does one with relaxed_again_from, which then relaxes the crystal by its own method. Runs on elements and free atoms, which many crystals share, are mostly left out too. Machines differ, so like runs' times can differ severalfold. K-points are counted before symmetry."], "measured": [{"quantity": "heat capacity", "value": 26.4, "conditions": "at 298 K", "source": "quoted by the CRC Handbook of Chemistry and Physics, 2000"}, {"quantity": "standard entropy", "value": 61.55, "conditions": "at 298 K", "source": "quoted by the CRC Handbook of Chemistry and Physics, 2000"}], "calculated": {"learned potentials": [{"method": "PET-MAD", "program": "the learned potential PET-MAD", "relaxed_again_from": "r²SCAN+rVV10", "calculation": "harmonic phonons in a learned potential", "qualified_as": {"heat capacity": "harmonic, at constant volume, on a structure that the potential relaxed and DFT didn't, at 298 K", "standard entropy": "harmonic, on a structure that the potential relaxed and DFT didn't, at 298 K"}, "values": {"heat capacity": 24.8, "standard entropy": 60.9}, "minus_measured": {"heat capacity": -1.6, "standard entropy": -0.6}, "vCPU_hours": 0.019, "longest_run": "phonopy, phonon spectrum and thermal properties from given force constants (2 atoms): 2 s on 4 vCPUs (AMD EPYC)"}, {"method": "PET-MAD, quasi-harmonic to first order, at constant pressure, on a structure that the potential relaxed and DFT didn't, at 300 K", "program": "the learned potential PET-MAD", "relaxed_again_from": "r²SCAN+rVV10", "calculation": "quasi-harmonic phonons in a learned potential", "values": {"heat capacity": 26.7}, "minus_measured": {"heat capacity": 0.3}, "vCPU_hours": 0.04, "longest_run": "The learned potential PET-MAD, relaxation, and quasi-harmonic phonons in supercells (2-atom unit cell): 23 s on 4 vCPUs (AMD EPYC)"}, {"method": "PET-OMAD", "program": "the learned potential PET-OMAD", "relaxed_again_from": "r²SCAN+rVV10", "calculation": "harmonic phonons in a learned potential", "qualified_as": {"heat capacity": "harmonic, at constant volume, on a structure that the potential relaxed and DFT didn't, at 298 K", "standard entropy": "harmonic, on a structure that the potential relaxed and DFT didn't, at 298 K"}, "values": {"heat capacity": 24.8, "standard entropy": 62.0}, "minus_measured": {"heat capacity": -1.6, "standard entropy": 0.5}, "vCPU_hours": 0.019, "longest_run": "phonopy, phonon spectrum and thermal properties from given force constants (2 atoms): 2 s on 4 vCPUs (AMD EPYC)"}, {"method": "PET-OMAD, quasi-harmonic to first order, at constant pressure, on a structure that the potential relaxed and DFT didn't, at 300 K", "program": "the learned potential PET-OMAD", "relaxed_again_from": "r²SCAN+rVV10", "calculation": "quasi-harmonic phonons in a learned potential", "values": {"heat capacity": 27.4}, "minus_measured": {"heat capacity": 1.0}, "vCPU_hours": 0.032, "longest_run": "The learned potential PET-OMAD, relaxation, and quasi-harmonic phonons in supercells (2-atom unit cell): 19 s on 4 vCPUs (AMD EPYC)"}, {"method": "PET-OMat", "program": "the learned potential PET-OMat", "relaxed_again_from": "r²SCAN+rVV10", "calculation": "harmonic phonons in a learned potential", "qualified_as": {"heat capacity": "harmonic, at constant volume, on a structure that the potential relaxed and DFT didn't, at 298 K", "standard entropy": "harmonic, on a structure that the potential relaxed and DFT didn't, at 298 K"}, "values": {"heat capacity": 24.8, "standard entropy": 65.5}, "minus_measured": {"heat capacity": -1.6, "standard entropy": 4.0}, "vCPU_hours": 0.016, "longest_run": "phonopy, phonon spectrum and thermal properties from given force constants (2 atoms): 1 s on 4 vCPUs (AMD EPYC)"}], "GGAs": [{"method": "PBEsol, quasi-harmonic to first order, at constant pressure, with the electrons' part, if any, at 300 K, on the crystal relaxed again in that", "program": "The DFT code; the learned potential PET-OMAD; the learned potential PET-MAD; the learned potential PET-OMat", "relaxed_again_from": "r²SCAN+rVV10", "calculation": "quasi-harmonic phonons", "notes": ["Learned potentials only chose its wavevectors and screened its stability."], "values": {"heat capacity": 27.5}, "minus_measured": {"heat capacity": 1.1}, "vCPU_hours": 0.17, "longest_run": "PBEsol single point (8 atoms, 30 k-points): 10 s on 4 vCPUs (Intel Xeon)"}], "meta-GGAs": [{"method": "r²SCAN+rVV10, quasi-harmonic to first order, at constant pressure, with the electrons' part, if any, at 300 K", "program": "The DFT code; the learned potential PET-OMAD; the learned potential PET-MAD; the learned potential PET-OMat", "structure_from": "r²SCAN+rVV10", "calculation": "quasi-harmonic phonons", "notes": ["Learned potentials only chose its wavevectors and screened its stability."], "values": {"heat capacity": 26.5}, "minus_measured": {"heat capacity": 0.1}, "vCPU_hours": 1.7, "longest_run": "r²SCAN+rVV10 single point (8 atoms, 24 k-points): 2.7 min on 4 vCPUs (Intel Xeon)"}]}, "without_a_value": [{"methods": ["quasi-harmonic phonons in a learned potential (potential: PET-OMat)"], "why": "It ran, and gave no value of this that we count. Its report says: The expansion isn't settled, since some modes change so steeply with strain that the approximation fails by 300 K, as it does near a soft mode or in a very anharmonic crystal."}]}